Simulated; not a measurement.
{"formula": "Be3Al2Si6O18", "space_group": "P6/mcc", "property": "thermal expansion", "units": {"linear thermal expansion": "10⁻⁶/K"}, "notes": ["The starting structure is a measured one from the Crystallography Open Database, with 58 atoms in the primitive cell.", "A method without structure_from relaxed the crystal itself. Its time sums all of its runs on this crystal, with any search of magnetic orders. A method with structure_from starts from that ground state, whose runs its time leaves out, and so does one with relaxed_again_from, which then relaxes the crystal by its own method. Runs on elements and free atoms, which many crystals share, are mostly left out too. Machines differ, so like runs' times can differ severalfold. K-points are counted before symmetry."], "notes_on_several_methods": [{"methods": "all", "note": "This first-order formula was chosen here over the full quasi-harmonic one because it matched measured expansions better, and this crystal may have been among those compared."}], "measured": [{"quantity": "linear thermal expansion", "value": 0.7, "conditions": "give or take 0.13, at 300 K, from the lattice constants", "source": "quoted by Prencipe et al., Physics and Chemistry of Minerals, 2010"}], "calculated": {"learned potentials": [{"method": "PET-MAD, quasi-harmonic to first order, on a structure that the potential relaxed and DFT didn't, at 300 K", "program": "the learned potential PET-MAD", "relaxed_again_from": "r²SCAN", "calculation": "quasi-harmonic phonons in a learned potential", "qualified_as": {"linear thermal expansion": "a mean over directions"}, "values": {"linear thermal expansion": -0.0091}, "minus_measured": {"linear thermal expansion": -0.7091}, "vCPU_hours": 3.6, "longest_run": "The learned potential PET-MAD, relaxation, and quasi-harmonic phonons in supercells (58-atom unit cell): 13 min on 16 vCPUs (AMD EPYC)", "notes_on_the_results": {"notes": ["The axes are those of its cell in P6/mcc, with a = 9.21 and c = 9.22 Å. The values along them are very unsure: the length of our pulls alone can part two equivalent directions by 10 × 10⁻⁶/K, as it did when hcp Zr was treated as orthorhombic. It leaves out electrons, spins, defects, melting and other changes of phase, and any anharmonicity beyond the modes' shift with strain."]}}, {"method": "PET-OMAD, quasi-harmonic to first order, on a structure that the potential relaxed and DFT didn't, at 300 K", "program": "the learned potential PET-OMAD", "relaxed_again_from": "r²SCAN", "calculation": "quasi-harmonic phonons in a learned potential", "qualified_as": {"linear thermal expansion": "a mean over directions"}, "values": {"linear thermal expansion": -0.0908}, "minus_measured": {"linear thermal expansion": -0.7908}, "vCPU_hours": 3.2, "longest_run": "The learned potential PET-OMAD, relaxation, and quasi-harmonic phonons in supercells (58-atom unit cell): 12 min on 16 vCPUs (AMD EPYC)", "notes_on_the_results": {"notes": ["The axes are those of its cell in P6/mcc, with a = 9.25 and c = 9.25 Å. The values along them are very unsure: the length of our pulls alone can part two equivalent directions by 10 × 10⁻⁶/K, as it did when hcp Zr was treated as orthorhombic."]}}, {"method": "PET-OMat, quasi-harmonic to first order, on a structure that the potential relaxed and DFT didn't, at 300 K", "program": "the learned potential PET-OMat", "relaxed_again_from": "r²SCAN", "calculation": "quasi-harmonic phonons in a learned potential", "qualified_as": {"linear thermal expansion": "a mean over directions"}, "values": {"linear thermal expansion": 0.57}, "minus_measured": {"linear thermal expansion": -0.13}, "vCPU_hours": 1.8, "longest_run": "The learned potential PET-OMat, relaxation, and quasi-harmonic phonons in supercells (58-atom unit cell): 6.8 min on 16 vCPUs (Intel Xeon)", "notes_on_the_results": {"notes": ["The axes are those of its cell in P6/mcc, with a = 9.30 and c = 9.29 Å. The values along them are very unsure: the length of our pulls alone can part two equivalent directions by 10 × 10⁻⁶/K, as it did when hcp Zr was treated as orthorhombic. It leaves out electrons, spins, defects, melting and other changes of phase, and any anharmonicity beyond the modes' shift with strain."]}}], "GGAs": [{"method": "PBEsol, quasi-harmonic to first order, at 300 K, on the crystal relaxed again in that", "program": "The DFT code; the learned potential PET-OMAD; the learned potential PET-MAD; the learned potential PET-OMat", "relaxed_again_from": "r²SCAN", "calculation": "quasi-harmonic phonons", "qualified_as": {"linear thermal expansion": "a mean over directions"}, "notes": ["Learned potentials only chose its wavevectors and screened its stability."], "values": {"linear thermal expansion": 0.144}, "minus_measured": {"linear thermal expansion": -0.556}, "vCPU_hours": 12, "longest_run": "PBEsol single point (116 atoms, 12 k-points): 65 s on 16 vCPUs (AMD EPYC)", "notes_on_the_results": {"notes": ["Each parameter may be off by 0.4 or more."]}}], "meta-GGAs": [{"method": "r²SCAN, quasi-harmonic to first order, at 300 K", "program": "The DFT code; the learned potential PET-OMAD; the learned potential PET-MAD; the learned potential PET-OMat", "structure_from": "r²SCAN", "calculation": "quasi-harmonic phonons", "qualified_as": {"linear thermal expansion": "a mean over directions"}, "notes": ["Learned potentials only chose its wavevectors and screened its stability."], "values": {"linear thermal expansion": 0.342}, "minus_measured": {"linear thermal expansion": -0.358}, "vCPU_hours": 17, "longest_run": "r²SCAN single point (116 atoms, 12 k-points): 1.9 min on 16 vCPUs (Intel Xeon)", "notes_on_the_results": {"notes": ["Each parameter may be off by 0.4 or more."]}}]}}